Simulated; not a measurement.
{"formula": "CsCdAuS2", "space_group": "Cmme", "property": "cell", "units": {"volume": "Å³ per atom", "a": "Å", "b": "Å", "c": "Å"}, "notes": ["The measured volume is a single paper's, mostly at room temperature, and other papers' can differ from it by 1 or 2%.", "A calculated cell leaves out zero-point and thermal expansion, unless its method names them.", "The starting structure is a measured one from the Crystallography Open Database, with 10 atoms in the primitive cell.", "A method without structure_from relaxed the crystal itself. Its time sums all of its runs on this crystal, with any search of magnetic orders. A method with structure_from starts from that ground state, whose runs its time leaves out, and so does one with relaxed_again_from, which then relaxes the crystal by its own method. Runs on elements and free atoms, which many crystals share, are mostly left out too. Machines differ, so like runs' times can differ severalfold. K-points are counted before symmetry."], "measured": [{"quantity": "volume", "value": 27.93, "conditions": "at an unlisted temperature", "source": "Chemistry - A European Journal, 1998; COD 1510375"}, {"quantity": "a", "value": 6.583, "conditions": "at an unlisted temperature", "source": "Chemistry - A European Journal, 1998; COD 1510375"}, {"quantity": "b", "value": 14.055, "conditions": "at an unlisted temperature", "source": "Chemistry - A European Journal, 1998; COD 1510375"}, {"quantity": "c", "value": 6.037, "conditions": "at an unlisted temperature", "source": "Chemistry - A European Journal, 1998; COD 1510375"}], "calculated": {"the local density approximation": [{"method": "LDA", "program": "our DFT code", "values": {"volume": 25.85, "a": 6.367, "b": 13.469, "c": 6.028}, "minus_measured": {"volume": -2.08, "a": -0.216, "b": -0.586, "c": -0.009}, "volume_above_measured_percent": -7.4, "vCPU_hours": 0.12, "longest_run": "Our DFT code, LDA single point with band energies (10 atoms, 36 k-points, bands at 64 k-points): 45 s on 4 vCPUs (Intel Xeon)"}], "GGAs": [{"method": "AM05", "program": "VASP 6.6.1", "values": {"volume": 28.72, "a": 6.691, "b": 14.022, "c": 6.121}, "minus_measured": {"volume": 0.79, "a": 0.108, "b": -0.033, "c": 0.084}, "volume_above_measured_percent": 2.8}, {"method": "BLYP", "program": "our DFT code", "values": {"volume": 33.36, "a": 7.151, "b": 14.455, "c": 6.454}, "minus_measured": {"volume": 5.43, "a": 0.568, "b": 0.4, "c": 0.417}, "volume_above_measured_percent": 19.4, "vCPU_hours": 0.17, "longest_run": "Our DFT code, BLYP single point with band energies (10 atoms, 36 k-points, bands at 52 k-points): 51 s on 4 vCPUs (Intel Xeon)"}, {"method": "PBE", "program": "VASP 6.6.1", "values": {"volume": 30.21, "a": 6.847, "b": 14.193, "c": 6.217}, "minus_measured": {"volume": 2.28, "a": 0.264, "b": 0.138, "c": 0.18}, "volume_above_measured_percent": 8.2}, {"method": "PBE", "program": "our DFT code", "values": {"volume": 30.19, "a": 6.84, "b": 14.197, "c": 6.219}, "minus_measured": {"volume": 2.26, "a": 0.257, "b": 0.142, "c": 0.182}, "volume_above_measured_percent": 8.1, "vCPU_hours": 0.11, "longest_run": "Our DFT code, PBE single point (10 atoms, 36 k-points, spin-polarised): 30 s on 4 vCPUs (Intel Xeon)"}, {"method": "PBEsol", "program": "our DFT code", "values": {"volume": 27.44, "a": 6.544, "b": 13.787, "c": 6.083}, "minus_measured": {"volume": -0.49, "a": -0.039, "b": -0.268, "c": 0.046}, "volume_above_measured_percent": -1.7, "vCPU_hours": 0.09, "longest_run": "Our DFT code, PBEsol single point with band energies (10 atoms, 36 k-points, bands at 64 k-points): 23 s on 4 vCPUs (AMD EPYC)"}, {"method": "PBEsol", "program": "VASP 6.6.1", "values": {"volume": 27.49, "a": 6.554, "b": 13.798, "c": 6.078}, "minus_measured": {"volume": -0.44, "a": -0.029, "b": -0.257, "c": 0.041}, "volume_above_measured_percent": -1.6}, {"method": "revPBE", "program": "our DFT code", "values": {"volume": 32.41, "a": 7.049, "b": 14.561, "c": 6.315}, "minus_measured": {"volume": 4.48, "a": 0.466, "b": 0.506, "c": 0.278}, "volume_above_measured_percent": 16.0, "vCPU_hours": 0.098, "longest_run": "Our DFT code, revPBE single point with band energies (10 atoms, 36 k-points, bands at 51 k-points): 22 s on 4 vCPUs (Intel Xeon)"}, {"method": "RPBE", "program": "our DFT code", "values": {"volume": 33.07, "a": 7.108, "b": 14.663, "c": 6.346}, "minus_measured": {"volume": 5.14, "a": 0.525, "b": 0.608, "c": 0.309}, "volume_above_measured_percent": 18.4, "vCPU_hours": 0.17, "longest_run": "Our DFT code, RPBE relaxation (10 atoms, 36 k-points, 6 steps): 41 s on 4 vCPUs (Intel Xeon)"}], "GGAs with dispersion forces": [{"method": "BEEF-vdW", "program": "VASP 6.6.1", "values": {"volume": 30.87, "a": 6.872, "b": 14.338, "c": 6.266}, "minus_measured": {"volume": 2.94, "a": 0.289, "b": 0.283, "c": 0.229}, "volume_above_measured_percent": 10.5}, {"method": "optB86b-vdW", "program": "VASP 6.6.1", "values": {"volume": 27.77, "a": 6.558, "b": 13.864, "c": 6.108}, "minus_measured": {"volume": -0.16, "a": -0.025, "b": -0.191, "c": 0.071}, "volume_above_measured_percent": -0.6}, {"method": "optB88-vdW", "program": "VASP 6.6.1", "values": {"volume": 28.42, "a": 6.63, "b": 13.89, "c": 6.173}, "minus_measured": {"volume": 0.49, "a": 0.047, "b": -0.165, "c": 0.136}, "volume_above_measured_percent": 1.8}, {"method": "PBE+D3", "program": "our DFT code", "values": {"volume": 27.84, "a": 6.57, "b": 13.902, "c": 6.097}, "minus_measured": {"volume": -0.09, "a": -0.013, "b": -0.153, "c": 0.06}, "volume_above_measured_percent": -0.3, "vCPU_hours": 0.17, "longest_run": "Our DFT code, PBE+D3 single point with band energies (10 atoms, 36 k-points, bands at 64 k-points): 51 s on 4 vCPUs (Intel Xeon)"}, {"method": "rev-vdW-DF2", "program": "VASP 6.6.1", "values": {"volume": 27.94, "a": 6.574, "b": 13.841, "c": 6.142}, "minus_measured": {"volume": 0.01, "a": -0.009, "b": -0.214, "c": 0.105}, "volume_above_measured_percent": 0.1}, {"method": "revPBE+D3", "program": "our DFT code", "values": {"volume": 27.77, "a": 6.543, "b": 14.014, "c": 6.057}, "minus_measured": {"volume": -0.16, "a": -0.04, "b": -0.041, "c": 0.02}, "volume_above_measured_percent": -0.6, "vCPU_hours": 0.093, "longest_run": "Our DFT code, revPBE+D3 single point (10 atoms, 36 k-points, spin-polarised): 30 s on 4 vCPUs (Intel Xeon)"}, {"method": "rVV10", "program": "VASP 6.6.1", "values": {"volume": 28.71, "a": 6.657, "b": 13.885, "c": 6.213}, "minus_measured": {"volume": 0.78, "a": 0.074, "b": -0.17, "c": 0.176}, "volume_above_measured_percent": 2.8}, {"method": "vdW-DF-cx", "program": "VASP 6.6.1", "values": {"volume": 27.29, "a": 6.506, "b": 13.833, "c": 6.065}, "minus_measured": {"volume": -0.64, "a": -0.077, "b": -0.222, "c": 0.028}, "volume_above_measured_percent": -2.3}, {"method": "vdW-DF2", "program": "VASP 6.6.1", "values": {"volume": 31.79, "a": 6.978, "b": 14.168, "c": 6.432}, "minus_measured": {"volume": 3.86, "a": 0.395, "b": 0.113, "c": 0.395}, "volume_above_measured_percent": 13.8}, {"method": "vdW-DF3-opt2", "program": "VASP 6.6.1", "values": {"volume": 27.67, "a": 6.554, "b": 13.809, "c": 6.114}, "minus_measured": {"volume": -0.26, "a": -0.029, "b": -0.246, "c": 0.077}, "volume_above_measured_percent": -0.9}], "meta-GGAs": [{"method": "LAK", "program": "VASP 6.6.1", "values": {"volume": 30.11, "a": 6.843, "b": 14.166, "c": 6.212}, "minus_measured": {"volume": 2.18, "a": 0.26, "b": 0.111, "c": 0.175}, "volume_above_measured_percent": 7.8}, {"method": "MS2", "program": "VASP 6.6.1", "values": {"volume": 28.2, "a": 6.589, "b": 14.219, "c": 6.02}, "minus_measured": {"volume": 0.27, "a": 0.006, "b": 0.164, "c": -0.017}, "volume_above_measured_percent": 1.0}, {"method": "revTPSS", "program": "VASP 6.6.1", "values": {"volume": 28.05, "a": 6.575, "b": 14.312, "c": 5.962}, "minus_measured": {"volume": 0.12, "a": -0.008, "b": 0.257, "c": -0.075}, "volume_above_measured_percent": 0.4}, {"method": "r²SCAN", "program": "our DFT code", "values": {"volume": 28.79, "a": 6.669, "b": 14.118, "c": 6.115}, "minus_measured": {"volume": 0.86, "a": 0.086, "b": 0.063, "c": 0.078}, "volume_above_measured_percent": 3.1, "vCPU_hours": 0.21, "longest_run": "Our DFT code, r²SCAN single point with band energies (10 atoms, 36 k-points, bands at 63 k-points): 62 s on 4 vCPUs (Intel Xeon)"}, {"method": "r²SCAN", "program": "VASP 6.6.1", "values": {"volume": 28.81, "a": 6.668, "b": 14.107, "c": 6.125}, "minus_measured": {"volume": 0.88, "a": 0.085, "b": 0.052, "c": 0.088}, "volume_above_measured_percent": 3.1}, {"method": "r²SCAN", "program": "ABINIT 10.8.3", "values": {"volume": 28.9, "a": 6.672, "b": 14.136, "c": 6.129}, "minus_measured": {"volume": 0.97, "a": 0.089, "b": 0.081, "c": 0.092}, "volume_above_measured_percent": 3.5}, {"method": "r²SCAN+D3", "program": "our DFT code", "values": {"volume": 27.79, "a": 6.558, "b": 13.987, "c": 6.06}, "minus_measured": {"volume": -0.14, "a": -0.025, "b": -0.068, "c": 0.023}, "volume_above_measured_percent": -0.5, "vCPU_hours": 0.2, "longest_run": "Our DFT code, r²SCAN+D3 single point (10 atoms, 144 k-points): 43 s on 4 vCPUs (Intel Xeon)"}, {"method": "r²SCAN+D4", "program": "our DFT code", "values": {"volume": 28.13, "a": 6.595, "b": 14.033, "c": 6.08}, "minus_measured": {"volume": 0.2, "a": 0.012, "b": -0.022, "c": 0.043}, "volume_above_measured_percent": 0.7, "vCPU_hours": 0.14, "longest_run": "Our DFT code, r²SCAN+D4 single point with band energies (10 atoms, 36 k-points, bands at 34 k-points): 43 s on 4 vCPUs (Intel Xeon)"}, {"method": "r²SCAN+rVV10", "program": "our DFT code", "values": {"volume": 27.59, "a": 6.532, "b": 13.949, "c": 6.056}, "minus_measured": {"volume": -0.34, "a": -0.051, "b": -0.106, "c": 0.019}, "volume_above_measured_percent": -1.2, "vCPU_hours": 0.12, "longest_run": "Our DFT code, r²SCAN+rVV10 single point with band energies (10 atoms, 36 k-points, bands at 30 k-points): 19 s on 4 vCPUs (Intel Xeon)"}, {"method": "r²SCAN-L", "program": "VASP 6.6.1", "values": {"volume": 28.81, "a": 6.685, "b": 14.111, "c": 6.108}, "minus_measured": {"volume": 0.88, "a": 0.102, "b": 0.056, "c": 0.071}, "volume_above_measured_percent": 3.2}, {"method": "SCAN", "program": "VASP 6.6.1", "values": {"volume": 28.48, "a": 6.69, "b": 14.031, "c": 6.068}, "minus_measured": {"volume": 0.55, "a": 0.107, "b": -0.024, "c": 0.031}, "volume_above_measured_percent": 2.0}], "hybrid functionals": [{"method": "B3LYP", "program": "our DFT code", "values": {"volume": 32.02, "a": 6.998, "b": 14.397, "c": 6.357}, "minus_measured": {"volume": 4.09, "a": 0.415, "b": 0.342, "c": 0.32}, "volume_above_measured_percent": 14.7, "vCPU_hours": 0.43, "longest_run": "Our DFT code, B3LYP relaxation (10 atoms, 3×3×3 k-mesh, 5 steps): 38 s on 16 vCPUs (AMD EPYC)"}, {"method": "HSE06", "program": "our DFT code", "values": {"volume": 29.64, "a": 6.779, "b": 14.201, "c": 6.157}, "minus_measured": {"volume": 1.71, "a": 0.196, "b": 0.146, "c": 0.12}, "volume_above_measured_percent": 6.1, "vCPU_hours": 0.43, "longest_run": "Our DFT code, r²SCAN single point (10 atoms, 36 k-points, spin-polarised): 37 s on 4 vCPUs (Intel Xeon)"}, {"method": "HSE06", "program": "VASP 6.6.1", "values": {"volume": 29.73, "a": 6.802, "b": 14.209, "c": 6.153}, "minus_measured": {"volume": 1.8, "a": 0.219, "b": 0.154, "c": 0.116}, "volume_above_measured_percent": 6.5}, {"method": "HSE06+D3", "program": "our DFT code", "values": {"volume": 26.77, "a": 6.468, "b": 13.784, "c": 6.004}, "minus_measured": {"volume": -1.16, "a": -0.115, "b": -0.271, "c": -0.033}, "volume_above_measured_percent": -4.2, "vCPU_hours": 0.34, "longest_run": "Our DFT code, r²SCAN+rVV10 single point with band energies (10 atoms, 36 k-points, bands at 30 k-points): 36 s on 4 vCPUs (Intel Xeon)"}, {"method": "HSEsol", "program": "our DFT code", "values": {"volume": 27.75, "a": 6.588, "b": 13.911, "c": 6.056}, "minus_measured": {"volume": -0.18, "a": 0.005, "b": -0.144, "c": 0.019}, "volume_above_measured_percent": -0.6, "vCPU_hours": 1.2, "longest_run": "Our DFT code, HSEsol relaxation (10 atoms, 3×3×3 k-mesh, 6 steps): 3.2 min on 16 vCPUs (AMD EPYC)"}, {"method": "PBE0", "program": "our DFT code", "values": {"volume": 29.54, "a": 6.767, "b": 14.192, "c": 6.151}, "minus_measured": {"volume": 1.61, "a": 0.184, "b": 0.137, "c": 0.114}, "volume_above_measured_percent": 5.8, "vCPU_hours": 0.54, "longest_run": "Our DFT code, r²SCAN single point with band energies (10 atoms, 36 k-points, bands at 63 k-points): 54 s on 4 vCPUs (Intel Xeon)"}, {"method": "r²SCAN0", "program": "our DFT code", "values": {"volume": 28.72, "a": 6.67, "b": 14.114, "c": 6.101}, "minus_measured": {"volume": 0.79, "a": 0.087, "b": 0.059, "c": 0.064}, "volume_above_measured_percent": 2.8, "vCPU_hours": 0.47, "longest_run": "Our DFT code, r²SCAN single point with band energies (10 atoms, 36 k-points, bands at 63 k-points): 53 s on 4 vCPUs (Intel Xeon)"}, {"method": "r²SCANh", "program": "our DFT code", "values": {"volume": 28.76, "a": 6.671, "b": 14.122, "c": 6.105}, "minus_measured": {"volume": 0.83, "a": 0.088, "b": 0.067, "c": 0.068}, "volume_above_measured_percent": 3.0, "vCPU_hours": 0.36, "longest_run": "Our DFT code, r²SCAN single point (10 atoms, 36 k-points, spin-polarised): 37 s on 4 vCPUs (Intel Xeon)"}]}, "without_a_value": [{"methods": ["OFR2 in VASP"], "why": "Our set-up doesn't run it."}]}